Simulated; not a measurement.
{"formula": "Rb", "space_group": "Im-3m", "property": "cell", "units": {"volume": "Å³ per atom", "a": "Å"}, "notes": ["The measured volume is a single paper's, mostly at room temperature, and other papers' can differ from it by 1 or 2%.", "A calculated cell leaves out zero-point and thermal expansion, unless its method names them.", "The starting structure is a measured one from the Crystallography Open Database, with 1 atom in the primitive cell.", "A method without structure_from relaxed the crystal itself. Its time sums all of its runs on this crystal, with any search of magnetic orders. A method with structure_from starts from that ground state, whose runs its time leaves out, and so does one with relaxed_again_from, which then relaxes the crystal by its own method. Runs on elements and free atoms, which many crystals share, are mostly left out too. Machines differ, so like runs' times can differ severalfold. K-points are counted before symmetry."], "measured": [{"quantity": "volume", "value": 88.23, "conditions": "at 77 K", "source": "Kelly and Pearson, Canadian Journal of Physics, 1955; COD 9012877"}, {"quantity": "a", "value": 5.609, "conditions": "at 77 K", "source": "Kelly and Pearson, Canadian Journal of Physics, 1955; COD 9012877"}], "calculated": {"the local density approximation": [{"method": "LDA", "program": "our DFT code", "values": {"volume": 77.71, "a": 5.377}, "minus_measured": {"volume": -10.52, "a": -0.232}, "volume_above_measured_percent": -11.9, "vCPU_hours": 0.01, "longest_run": "Our DFT code, LDA relaxation (1 atom, 10×10×10 k-mesh, 6 steps): 3 s on 4 vCPUs (AMD EPYC)"}], "GGAs": [{"method": "AM05", "program": "VASP 6.6.1", "values": {"volume": 91.38, "a": 5.675}, "minus_measured": {"volume": 3.15, "a": 0.066}, "volume_above_measured_percent": 3.6}, {"method": "BLYP", "program": "our DFT code", "values": {"volume": 95.04, "a": 5.75}, "minus_measured": {"volume": 6.81, "a": 0.141}, "volume_above_measured_percent": 7.7, "vCPU_hours": 0.013, "longest_run": "Our DFT code, BLYP relaxation (1 atom, 10×10×10 k-mesh, 5 steps): 5 s on 4 vCPUs (AMD EPYC)"}, {"method": "PBE", "program": "our DFT code", "values": {"volume": 91.1, "a": 5.669}, "minus_measured": {"volume": 2.87, "a": 0.06}, "volume_above_measured_percent": 3.3, "vCPU_hours": 0.011, "longest_run": "Our DFT code, PBE single point (1 atom, 5×5×5 k-mesh, spin-polarised): 3 s on 4 vCPUs (AMD EPYC)"}, {"method": "PBEsol", "program": "our DFT code", "values": {"volume": 86.36, "a": 5.569}, "minus_measured": {"volume": -1.87, "a": -0.04}, "volume_above_measured_percent": -2.1, "vCPU_hours": 0.016, "longest_run": "Our DFT code, PBEsol relaxation (1 atom, 10×10×10 k-mesh, spin-polarised, 6 steps): 8 s on 4 vCPUs (AMD EPYC)"}, {"method": "revPBE", "program": "our DFT code", "values": {"volume": 99.12, "a": 5.831}, "minus_measured": {"volume": 10.89, "a": 0.222}, "volume_above_measured_percent": 12.3, "vCPU_hours": 0.03, "longest_run": "Our DFT code, revPBE relaxation (1 atom, 10×10×10 k-mesh, spin-polarised, 6 steps): 12 s on 4 vCPUs (AMD EPYC)"}, {"method": "RPBE", "program": "our DFT code", "values": {"volume": 100.55, "a": 5.859}, "minus_measured": {"volume": 12.32, "a": 0.25}, "volume_above_measured_percent": 14.0, "vCPU_hours": 0.027, "longest_run": "Our DFT code, RPBE relaxation (1 atom, 10×10×10 k-mesh, spin-polarised, 6 steps): 9 s on 4 vCPUs (AMD EPYC)"}, {"method": "PBEsol, at 300 K with vibrations, on the crystal relaxed again in that", "program": "Our DFT code; the learned potential PET-OMAD; the learned potential PET-MAD; the learned potential PET-OMat", "relaxed_again_from": "r²SCAN", "calculation": "quasi-harmonic phonons", "caution": "Some of these results are doubtful; see the notes after them.", "values": {"volume": 92.11}, "details": {"volume": "and 86.36 without them"}, "minus_measured": {"volume": 3.88}, "vCPU_hours": 0.34, "longest_run": "Our DFT code, PBEsol single point (6 atoms, 72 k-points): 11 s on 4 vCPUs (AMD EPYC)", "notes_on_the_results": {"notes": ["In PBEsol the crystal relaxed again to a volume 9% smaller than its ground state's. So a difference from a value for the ground state's structure may be partly the structure's."]}}], "GGAs with dispersion forces": [{"method": "BEEF-vdW", "program": "VASP 6.6.1", "values": {"volume": 94.05, "a": 5.73}, "minus_measured": {"volume": 5.82, "a": 0.121}, "volume_above_measured_percent": 6.6}, {"method": "optB86b-vdW", "program": "VASP 6.6.1", "values": {"volume": 84.72, "a": 5.534}, "minus_measured": {"volume": -3.51, "a": -0.075}, "volume_above_measured_percent": -4.0}, {"method": "optB88-vdW", "program": "VASP 6.6.1", "values": {"volume": 83.1, "a": 5.498}, "minus_measured": {"volume": -5.13, "a": -0.111}, "volume_above_measured_percent": -5.8}, {"method": "PBE+D3", "program": "our DFT code", "values": {"volume": 85.6, "a": 5.553}, "minus_measured": {"volume": -2.63, "a": -0.056}, "volume_above_measured_percent": -3.0, "vCPU_hours": 0.017, "longest_run": "Our DFT code, PBE+D3 relaxation (1 atom, 14×14×14 k-mesh, 4 steps): 5 s on 4 vCPUs (AMD EPYC)"}, {"method": "rev-vdW-DF2", "program": "VASP 6.6.1", "values": {"volume": 85.34, "a": 5.547}, "minus_measured": {"volume": -2.89, "a": -0.062}, "volume_above_measured_percent": -3.3}, {"method": "revPBE+D3", "program": "our DFT code", "values": {"volume": 89.81, "a": 5.642}, "minus_measured": {"volume": 1.58, "a": 0.033}, "volume_above_measured_percent": 1.8, "vCPU_hours": 0.032, "longest_run": "Our DFT code, revPBE+D3 relaxation (1 atom, 10×10×10 k-mesh, spin-polarised, 5 steps): 13 s on 4 vCPUs (AMD EPYC)"}, {"method": "rVV10", "program": "VASP 6.6.1", "values": {"volume": 81.85, "a": 5.47}, "minus_measured": {"volume": -6.38, "a": -0.139}, "volume_above_measured_percent": -7.2}, {"method": "vdW-DF-cx", "program": "VASP 6.6.1", "values": {"volume": 88.95, "a": 5.624}, "minus_measured": {"volume": 0.72, "a": 0.015}, "volume_above_measured_percent": 0.8}, {"method": "vdW-DF2", "program": "VASP 6.6.1", "values": {"volume": 85.12, "a": 5.542}, "minus_measured": {"volume": -3.11, "a": -0.067}, "volume_above_measured_percent": -3.5}, {"method": "vdW-DF3-opt2", "program": "VASP 6.6.1", "values": {"volume": 83.78, "a": 5.513}, "minus_measured": {"volume": -4.45, "a": -0.096}, "volume_above_measured_percent": -5.0}], "meta-GGAs": [{"method": "LAK", "program": "VASP 6.6.1", "values": {"volume": 90.18, "a": 5.65}, "minus_measured": {"volume": 1.95, "a": 0.041}, "volume_above_measured_percent": 2.2}, {"method": "MS2", "program": "VASP 6.6.1", "values": {"volume": 89.69, "a": 5.64}, "minus_measured": {"volume": 1.46, "a": 0.031}, "volume_above_measured_percent": 1.7}, {"method": "revTPSS", "program": "VASP 6.6.1", "values": {"volume": 92.85, "a": 5.705}, "minus_measured": {"volume": 4.62, "a": 0.096}, "volume_above_measured_percent": 5.2}, {"method": "r²SCAN", "program": "our DFT code", "values": {"volume": 94.9, "a": 5.747}, "minus_measured": {"volume": 6.67, "a": 0.138}, "volume_above_measured_percent": 7.6, "vCPU_hours": 0.051, "longest_run": "Our DFT code, r²SCAN relaxation (1 atom, 10×10×10 k-mesh, spin-polarised, 4 steps): 19 s on 4 vCPUs (Intel Xeon)"}, {"method": "r²SCAN", "program": "VASP 6.6.1", "values": {"volume": 94.83, "a": 5.745}, "minus_measured": {"volume": 6.6, "a": 0.136}, "volume_above_measured_percent": 7.5}, {"method": "r²SCAN+D3", "program": "our DFT code", "values": {"volume": 92.08, "a": 5.689}, "minus_measured": {"volume": 3.85, "a": 0.08}, "volume_above_measured_percent": 4.4, "vCPU_hours": 0.044, "longest_run": "Our DFT code, r²SCAN+D3 relaxation (1 atom, 10×10×10 k-mesh, spin-polarised, 4 steps): 17 s on 4 vCPUs (AMD EPYC)"}, {"method": "r²SCAN+D4", "program": "our DFT code", "values": {"volume": 93.61, "a": 5.721}, "minus_measured": {"volume": 5.38, "a": 0.112}, "volume_above_measured_percent": 6.1, "vCPU_hours": 0.027, "longest_run": "Our DFT code, r²SCAN+D4 relaxation (1 atom, 10×10×10 k-mesh, spin-polarised, 2 steps): 8 s on 4 vCPUs (AMD EPYC)"}, {"method": "r²SCAN+rVV10", "program": "our DFT code", "values": {"volume": 91.78, "a": 5.683}, "minus_measured": {"volume": 3.55, "a": 0.074}, "volume_above_measured_percent": 4.0, "vCPU_hours": 0.066, "longest_run": "Our DFT code, r²SCAN+rVV10 relaxation (1 atom, 10×10×10 k-mesh, spin-polarised, 4 steps): 22 s on 4 vCPUs (AMD EPYC)"}, {"method": "r²SCAN, at 300 K with vibrations", "program": "Our DFT code; the learned potential PET-OMAD; the learned potential PET-MAD; the learned potential PET-OMat", "structure_from": "r²SCAN", "calculation": "quasi-harmonic phonons", "values": {"volume": 100.06}, "details": {"volume": "and 94.90 without them"}, "minus_measured": {"volume": 11.83}, "vCPU_hours": 1.1, "longest_run": "Our DFT code, r²SCAN single point (6 atoms, 48 k-points): 43 s on 4 vCPUs (AMD EPYC)"}], "hybrid functionals": [{"method": "B3LYP", "program": "our DFT code", "values": {"volume": 94.9, "a": 5.747}, "minus_measured": {"volume": 6.67, "a": 0.138}, "volume_above_measured_percent": 7.6, "vCPU_hours": 0.11, "longest_run": "Our DFT code, r²SCAN relaxation (1 atom, 10×10×10 k-mesh, spin-polarised, 4 steps): 19 s on 4 vCPUs (Intel Xeon)"}, {"method": "HSE06", "program": "our DFT code", "values": {"volume": 93.95, "a": 5.728}, "minus_measured": {"volume": 5.72, "a": 0.119}, "volume_above_measured_percent": 6.5, "vCPU_hours": 0.17, "longest_run": "Our DFT code, HSE06 relaxation (1 atom, 8×8×8 k-mesh, 4 steps): 27 s on 16 vCPUs (AMD EPYC)"}, {"method": "HSE06+D3", "program": "our DFT code", "values": {"volume": 85.0, "a": 5.54}, "minus_measured": {"volume": -3.23, "a": -0.069}, "volume_above_measured_percent": -3.7, "vCPU_hours": 0.34, "longest_run": "Our DFT code, HSE06+D3 relaxation (1 atom, 8×8×8 k-mesh, 5 steps): 62 s on 16 vCPUs (AMD EPYC)"}, {"method": "HSEsol", "program": "our DFT code", "values": {"volume": 90.25, "a": 5.651}, "minus_measured": {"volume": 2.02, "a": 0.042}, "volume_above_measured_percent": 2.3, "vCPU_hours": 0.21, "longest_run": "Our DFT code, HSEsol relaxation (1 atom, 8×8×8 k-mesh, 5 steps): 35 s on 16 vCPUs (AMD EPYC)"}, {"method": "PBE0", "program": "our DFT code", "values": {"volume": 94.27, "a": 5.734}, "minus_measured": {"volume": 6.04, "a": 0.125}, "volume_above_measured_percent": 6.8, "vCPU_hours": 0.18, "longest_run": "Our DFT code, PBE0 relaxation (1 atom, 8×8×8 k-mesh, 4 steps): 29 s on 16 vCPUs (AMD EPYC)"}, {"method": "r²SCAN0", "program": "our DFT code", "values": {"volume": 95.97, "a": 5.768}, "minus_measured": {"volume": 7.74, "a": 0.159}, "volume_above_measured_percent": 8.8, "vCPU_hours": 0.16, "longest_run": "Our DFT code, r²SCAN0 relaxation (1 atom, 8×8×8 k-mesh, 4 steps): 25 s on 16 vCPUs (AMD EPYC)"}, {"method": "r²SCANh", "program": "our DFT code", "values": {"volume": 95.51, "a": 5.759}, "minus_measured": {"volume": 7.28, "a": 0.15}, "volume_above_measured_percent": 8.2, "vCPU_hours": 0.24, "longest_run": "Our DFT code, r²SCANh relaxation (1 atom, 8×8×8 k-mesh, 4 steps): 42 s on 16 vCPUs (AMD EPYC)"}]}, "without_a_value": [{"methods": ["SCAN in VASP"], "why": "Our set-up doesn't run it."}, {"methods": ["OFR2 in VASP"], "why": "Our set-up doesn't run it."}, {"methods": ["AFQMC on the volume, on r²SCAN in our DFT code"], "why": "Our set-up doesn't run it: As it's set up here, AFQMC walks closed shells at one k-point, so it takes only an insulator without moments, and this crystal isn't one."}]}